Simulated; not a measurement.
{"formula": "IrO2", "space_group": "P4_2/mnm", "property": "magnetic order and moments", "units": {}, "notes": ["The measured volume is a single paper's, mostly at room temperature, and other papers' can differ from it by 1 or 2%.", "The starting structure is a measured one from the Crystallography Open Database, with 6 atoms in the primitive cell.", "Each ground state has the lowest of a few collinear magnetic orders, which needn't be the real crystal's.", "A method without structure_from relaxed the crystal itself. Its time sums all of its runs on this crystal, with any search of magnetic orders. A method with structure_from starts from that ground state, whose runs its time leaves out, and so does one with relaxed_again_from, which then relaxes the crystal by its own method. Runs on elements and free atoms, which many crystals share, are mostly left out too. Machines differ, so like runs' times can differ severalfold. K-points are counted before symmetry."], "measured": [{"quantity": "magnetic order", "value": "none", "conditions": "at 2 K, from the magnetic susceptibility", "source": "quoted by Ming et al., arXiv:2605.07602, 2026"}], "calculated": {"the local density approximation": [{"method": "LDA, among collinear orders", "program": "our DFT code", "values": {"magnetic order": "none"}, "volume_above_measured_percent": -3.8, "vCPU_hours": 0.086, "longest_run": "Our DFT code, LDA single point (12 atoms, 160 k-points, spin-polarised, light settings): 11 s on 4 vCPUs (Intel Xeon)"}], "GGAs": [{"method": "AM05, among collinear orders", "program": "VASP 6.6.1", "values": {"magnetic order": "none"}, "volume_above_measured_percent": -1.8}, {"method": "BLYP, among collinear orders", "program": "our DFT code", "values": {"magnetic order": "none"}, "volume_above_measured_percent": 5.6, "vCPU_hours": 0.094, "longest_run": "Our DFT code, BLYP single point (12 atoms, 150 k-points, spin-polarised, light settings): 9 s on 4 vCPUs (Intel Xeon)"}, {"method": "PBE, among collinear orders", "program": "VASP 6.6.1", "values": {"magnetic order": "none"}, "volume_above_measured_percent": 1.8}, {"method": "PBE, among collinear orders", "program": "our DFT code", "values": {"magnetic order": "none"}, "volume_above_measured_percent": 1.7, "vCPU_hours": 0.093, "longest_run": "Our DFT code, PBE relaxation (6 atoms, 588 k-points, spin-polarised, 6 steps): 12 s on 4 vCPUs (Intel Xeon)"}, {"method": "PBEsol, among collinear orders", "program": "our DFT code", "values": {"magnetic order": "none"}, "volume_above_measured_percent": -1.6, "vCPU_hours": 0.092, "longest_run": "Our DFT code, PBEsol relaxation (6 atoms, 588 k-points, spin-polarised, 6 steps): 12 s on 4 vCPUs (Intel Xeon)"}, {"method": "PBEsol, among collinear orders", "program": "VASP 6.6.1", "values": {"magnetic order": "none"}, "volume_above_measured_percent": -1.6}, {"method": "revPBE, among collinear orders", "program": "our DFT code", "values": {"magnetic order": "none"}, "volume_above_measured_percent": 3.2, "vCPU_hours": 0.091, "longest_run": "Our DFT code, revPBE relaxation (6 atoms, 588 k-points, spin-polarised, 6 steps): 12 s on 4 vCPUs (Intel Xeon)"}, {"method": "RPBE, among collinear orders", "program": "our DFT code", "values": {"magnetic order": "none"}, "volume_above_measured_percent": 3.8, "vCPU_hours": 0.091, "longest_run": "Our DFT code, RPBE single point (12 atoms, 192 k-points, spin-polarised, light settings): 9 s on 4 vCPUs (Intel Xeon)"}], "GGAs with dispersion forces": [{"method": "BEEF-vdW, among collinear orders", "program": "VASP 6.6.1", "values": {"magnetic order": "none"}, "volume_above_measured_percent": 3.2}, {"method": "optB86b-vdW, among collinear orders", "program": "VASP 6.6.1", "values": {"magnetic order": "none"}, "volume_above_measured_percent": 0.3}, {"method": "optB88-vdW, among collinear orders", "program": "VASP 6.6.1", "values": {"magnetic order": "none"}, "volume_above_measured_percent": 1.6}, {"method": "PBE+D3, among collinear orders", "program": "our DFT code", "values": {"magnetic order": "none"}, "volume_above_measured_percent": 0.3, "vCPU_hours": 0.086, "longest_run": "Our DFT code, PBE+D3 single point (12 atoms, 150 k-points, spin-polarised, light settings): 8 s on 4 vCPUs (Intel Xeon)"}, {"method": "rev-vdW-DF2, among collinear orders", "program": "VASP 6.6.1", "values": {"magnetic order": "none"}, "volume_above_measured_percent": 0.4}, {"method": "revPBE+D3, among collinear orders", "program": "our DFT code", "values": {"magnetic order": "none"}, "volume_above_measured_percent": 0.3, "vCPU_hours": 0.091, "longest_run": "Our DFT code, revPBE+D3 relaxation (6 atoms, 588 k-points, spin-polarised, 6 steps): 7 s on 4 vCPUs (AMD EPYC)"}, {"method": "rVV10, among collinear orders", "program": "VASP 6.6.1", "values": {"magnetic order": "none"}, "volume_above_measured_percent": 4.2}, {"method": "vdW-DF-cx, among collinear orders", "program": "VASP 6.6.1", "values": {"magnetic order": "none"}, "volume_above_measured_percent": -0.8}, {"method": "vdW-DF2, among collinear orders", "program": "VASP 6.6.1", "values": {"magnetic order": "none"}, "volume_above_measured_percent": 8.7}, {"method": "vdW-DF3-opt2, among collinear orders", "program": "VASP 6.6.1", "values": {"magnetic order": "none"}, "volume_above_measured_percent": 0.1}], "meta-GGAs": [{"method": "LAK, among collinear orders", "program": "VASP 6.6.1", "notes": ["The ground state's runs didn't search the filling of the open d or f shell, so a state of lower energy, perhaps with a gap, may have been missed."], "values": {"magnetic order": "antiferromagnetic"}, "volume_above_measured_percent": 2.5}, {"method": "MS2, among collinear orders", "program": "VASP 6.6.1", "values": {"magnetic order": "none"}, "volume_above_measured_percent": -1.0}, {"method": "revTPSS, among collinear orders", "program": "VASP 6.6.1", "values": {"magnetic order": "none"}, "volume_above_measured_percent": 0.0}, {"method": "r²SCAN+D3, among collinear orders", "program": "our DFT code", "values": {"magnetic order": "none"}, "volume_above_measured_percent": -1.3, "vCPU_hours": 0.21, "longest_run": "Our DFT code, r²SCAN+D3 single point (12 atoms, 160 k-points, spin-polarised, light settings): 18 s on 4 vCPUs (AMD EPYC)"}, {"method": "r²SCAN+D4, among collinear orders", "program": "our DFT code", "values": {"magnetic order": "none"}, "volume_above_measured_percent": -1.2, "vCPU_hours": 0.18, "longest_run": "Our DFT code, r²SCAN+D4 single point (12 atoms, 160 k-points, spin-polarised, light settings): 12 s on 4 vCPUs (AMD EPYC)"}, {"method": "r²SCAN+rVV10, among collinear orders", "program": "our DFT code", "values": {"magnetic order": "none"}, "volume_above_measured_percent": -1.4, "vCPU_hours": 0.22, "longest_run": "Our DFT code, r²SCAN+rVV10 single point (6 atoms, 300 k-points, spin-polarised, light settings): 15 s on 4 vCPUs (AMD EPYC)"}, {"method": "r²SCAN, among collinear orders", "program": "our DFT code", "values": {"magnetic order": "none"}, "volume_above_measured_percent": -0.7, "vCPU_hours": 0.22, "longest_run": "Our DFT code, r²SCAN single point (12 atoms, 160 k-points, spin-polarised, light settings): 25 s on 4 vCPUs (Intel Xeon Platinum 8488C)"}, {"method": "r²SCAN, among collinear orders", "program": "VASP 6.6.1", "values": {"magnetic order": "none"}, "volume_above_measured_percent": -0.7}, {"method": "r²SCAN, among collinear orders", "program": "ABINIT 10.8.3", "values": {"magnetic order": "none"}, "volume_above_measured_percent": -0.6}, {"method": "SCAN, among collinear orders", "program": "VASP 6.6.1", "notes": ["The ground state's runs didn't search the filling of the open d or f shell, so a state of lower energy, perhaps with a gap, may have been missed."], "values": {"magnetic order": "antiferromagnetic"}, "volume_above_measured_percent": -1.3}], "hybrid functionals": [{"method": "B3LYP, among a few collinear orders from r²SCAN's search", "program": "our DFT code", "qualified_as": {"magnetic order": "with moments that are too faint to trust"}, "values": {"magnetic order": "ferromagnetic"}, "volume_above_measured_percent": 1.4, "vCPU_hours": 2.7, "longest_run": "Our DFT code, B3LYP single point (6 atoms, 250 k-points, spin-polarised): 3.1 min on 16 vCPUs (AMD EPYC)"}, {"method": "HSE06+D3, among a few collinear orders from r²SCAN's search", "program": "our DFT code", "qualified_as": {"magnetic order": "its energy against the other sort of order wasn't established"}, "values": {"magnetic order": "ferromagnetic"}, "volume_above_measured_percent": -2.7, "vCPU_hours": 2.3, "longest_run": "Our DFT code, HSE06+D3 relaxation (6 atoms, 250 k-points, spin-polarised, 5 steps): 2.3 min on 16 vCPUs (Intel Xeon)"}, {"method": "HSE06, among a few collinear orders from r²SCAN's search", "program": "our DFT code", "qualified_as": {"magnetic order": "its energy against the other sort of order wasn't established"}, "values": {"magnetic order": "ferromagnetic"}, "volume_above_measured_percent": -1.3, "vCPU_hours": 1.9, "longest_run": "Our DFT code, HSE06 relaxation (6 atoms, 250 k-points, spin-polarised, 5 steps): 2.3 min on 16 vCPUs (AMD EPYC)"}, {"method": "HSE06, among a few collinear orders from r²SCAN's search", "program": "VASP 6.6.1", "values": {"magnetic order": "none"}, "volume_above_measured_percent": -2.4}, {"method": "HSEsol, among a few collinear orders from r²SCAN's search", "program": "our DFT code", "qualified_as": {"magnetic order": "its energy against the other sort of order wasn't established"}, "values": {"magnetic order": "ferromagnetic"}, "volume_above_measured_percent": -3.3, "vCPU_hours": 2.5, "longest_run": "Our DFT code, HSEsol relaxation (6 atoms, 250 k-points, spin-polarised, 4 steps): 2.6 min on 16 vCPUs (Intel Xeon)"}, {"method": "PBE0, among a few collinear orders from r²SCAN's search", "program": "our DFT code", "qualified_as": {"magnetic order": "with moments that are too faint to trust"}, "values": {"magnetic order": "ferromagnetic"}, "volume_above_measured_percent": -2.2, "vCPU_hours": 2.1, "longest_run": "Our DFT code, PBE0 relaxation (6 atoms, 250 k-points, spin-polarised, 4 steps): 1.9 min on 16 vCPUs (Intel Xeon)"}, {"method": "r²SCAN0, among a few collinear orders from r²SCAN's search", "program": "our DFT code", "qualified_as": {"magnetic order": "its energy against the other sort of order wasn't established"}, "values": {"magnetic order": "ferromagnetic"}, "volume_above_measured_percent": -2.2, "vCPU_hours": 2.9, "longest_run": "Our DFT code, r²SCAN0 relaxation (6 atoms, 250 k-points, spin-polarised, 5 steps): 3.9 min on 16 vCPUs (AMD EPYC)"}, {"method": "r²SCANh, among a few collinear orders from r²SCAN's search", "program": "our DFT code", "qualified_as": {"magnetic order": "its energy against the other sort of order wasn't established"}, "values": {"magnetic order": "ferromagnetic"}, "volume_above_measured_percent": -1.1, "vCPU_hours": 1.9, "longest_run": "Our DFT code, r²SCANh relaxation (6 atoms, 250 k-points, spin-polarised, 5 steps): 1.9 min on 16 vCPUs (AMD EPYC)"}]}, "without_a_value": [{"methods": ["r²SCAN-L in VASP"], "why": "Our set-up doesn't run it."}, {"methods": ["OFR2 in VASP"], "why": "Our set-up doesn't run it."}]}